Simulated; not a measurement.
{"formula": "Sm", "space_group": "R-3m", "property": "sound and Debye temperature", "units": {"longitudinal speed of sound": "km/s", "transverse speed of sound": "km/s", "Debye temperature": "K"}, "notes": ["The starting structure is a measured one from the Crystallography Open Database, with 3 atoms in the primitive cell.", "Our PAW files hold the 4f electrons of Sm in the core, as those of a trivalent ion, so its 4f moments and levels are left out unless a method treats that shell by name.", "Each ground state has the lowest of a few collinear magnetic orders, which needn't be the real crystal's.", "A method without structure_from relaxed the crystal itself. Its time sums all of its runs on this crystal, with any search of magnetic orders. A method with structure_from starts from that ground state, whose runs its time leaves out, and so does one with relaxed_again_from, which then relaxes the crystal by its own method. Runs on elements and free atoms, which many crystals share, are mostly left out too. Machines differ, so like runs' times can differ severalfold. K-points are counted before symmetry."], "notes_on_several_methods": [{"methods": ["B3LYP, from the polycrystal's moduli", "PBE0, from the polycrystal's moduli", "r²SCAN0, from the polycrystal's moduli", "r²SCANh, from the polycrystal's moduli"], "note": "With unscreened exchange a metal's shear constants may be further off."}, {"methods": ["B3LYP, from the polycrystal's moduli", "HSE06+D3, from the polycrystal's moduli", "HSE06, from the polycrystal's moduli", "HSEsol, from the polycrystal's moduli", "PBE0, from the polycrystal's moduli", "r²SCAN0, from the polycrystal's moduli", "r²SCANh, from the polycrystal's moduli"], "note": "A hybrid's shear constants of a metal may be far from converged on this k-mesh, and any instability may be the mesh's. In one test in PBE0, C₁₁ − C₁₂ ran from −29 to +86 GPa over five meshes."}, {"methods": ["B3LYP, from the polycrystal's moduli", "HSE06+D3, from the polycrystal's moduli", "HSE06, from the polycrystal's moduli", "HSEsol, from the polycrystal's moduli", "PBE0, from the polycrystal's moduli", "r²SCAN0, from the polycrystal's moduli", "r²SCANh, from the polycrystal's moduli"], "note": "Those differ slightly, which adds to the error of any difference between the runs, and can by itself fail a check."}], "caution": "Some of these results are doubtful; see the notes after them.", "measured": [{"quantity": "longitudinal speed of sound", "value": 2.89, "source": "quoted by Marsh, LASL Shock Hugoniot Data, 1980"}, {"quantity": "transverse speed of sound", "value": 1.64, "source": "quoted by Marsh, LASL Shock Hugoniot Data, 1980"}, {"quantity": "Debye temperature", "value": 169, "conditions": "in the low-temperature limit", "source": "quoted by KnowledgeDoor's Elements Handbook"}], "calculated": {"the local density approximation": [{"method": "LDA, from the elastic constants", "program": "our DFT code", "structure_from": "LDA", "calculation": "Christoffel's equation for sound", "values": {"longitudinal speed of sound": 3.03, "transverse speed of sound": 1.72, "Debye temperature": 182}, "minus_measured": {"longitudinal speed of sound": 0.14, "transverse speed of sound": 0.08, "Debye temperature": 13}, "vCPU_hours": 0.8, "longest_run": "Our DFT code, LDA relaxation in a fixed cell for the elastic constants (3 atoms, 21×21×21 k-mesh, 3 steps): 51 s on 16 vCPUs (Intel Xeon)"}], "GGAs": [{"method": "AM05, from the elastic constants", "program": "VASP 6.6.1", "structure_from": "AM05", "calculation": "Christoffel's equation for sound", "values": {"longitudinal speed of sound": 3.01, "transverse speed of sound": 1.77, "Debye temperature": 183}, "minus_measured": {"longitudinal speed of sound": 0.12, "transverse speed of sound": 0.13, "Debye temperature": 14}}, {"method": "BLYP, from the elastic constants", "program": "our DFT code", "structure_from": "BLYP", "calculation": "Christoffel's equation for sound", "values": {"longitudinal speed of sound": 2.98, "transverse speed of sound": 1.7, "Debye temperature": 171}, "minus_measured": {"longitudinal speed of sound": 0.09, "transverse speed of sound": 0.06, "Debye temperature": 2}, "vCPU_hours": 0.64, "longest_run": "Our DFT code, BLYP relaxation in a fixed cell for the elastic constants (3 atoms, 20×20×20 k-mesh, 2 steps): 49 s on 16 vCPUs (Intel Xeon)"}, {"method": "PBE, from the elastic constants", "program": "our DFT code", "structure_from": "PBE", "calculation": "Christoffel's equation for sound", "values": {"longitudinal speed of sound": 3.02, "transverse speed of sound": 1.76, "Debye temperature": 179}, "minus_measured": {"longitudinal speed of sound": 0.13, "transverse speed of sound": 0.12, "Debye temperature": 10}, "vCPU_hours": 0.68, "longest_run": "Our DFT code, PBE relaxation in a fixed cell for the elastic constants (3 atoms, 20×20×20 k-mesh, 2 steps): 50 s on 16 vCPUs (Intel Xeon)"}, {"method": "PBEsol, from the elastic constants", "program": "our DFT code", "structure_from": "PBEsol", "calculation": "Christoffel's equation for sound", "values": {"longitudinal speed of sound": 3.03, "transverse speed of sound": 1.76, "Debye temperature": 183}, "minus_measured": {"longitudinal speed of sound": 0.14, "transverse speed of sound": 0.12, "Debye temperature": 14}, "vCPU_hours": 0.5, "longest_run": "Our DFT code, PBEsol relaxation in a fixed cell for the elastic constants (3 atoms, 21×21×21 k-mesh, 3 steps): 40 s on 16 vCPUs (Intel Xeon)"}, {"method": "revPBE, from the elastic constants", "program": "our DFT code", "structure_from": "revPBE", "calculation": "Christoffel's equation for sound", "values": {"longitudinal speed of sound": 2.99, "transverse speed of sound": 1.76, "Debye temperature": 177}, "minus_measured": {"longitudinal speed of sound": 0.1, "transverse speed of sound": 0.12, "Debye temperature": 8}, "vCPU_hours": 0.58, "longest_run": "Our DFT code, revPBE relaxation in a fixed cell for the elastic constants (3 atoms, 20×20×20 k-mesh, 3 steps): 39 s on 16 vCPUs (AMD EPYC)"}, {"method": "RPBE, from the elastic constants", "program": "our DFT code", "structure_from": "RPBE", "calculation": "Christoffel's equation for sound", "values": {"longitudinal speed of sound": 2.98, "transverse speed of sound": 1.76, "Debye temperature": 176}, "minus_measured": {"longitudinal speed of sound": 0.09, "transverse speed of sound": 0.12, "Debye temperature": 7}, "vCPU_hours": 0.6, "longest_run": "Our DFT code, RPBE relaxation in a fixed cell for the elastic constants (3 atoms, 20×20×20 k-mesh, 3 steps): 44 s on 16 vCPUs (Intel Xeon)"}], "GGAs with dispersion forces": [{"method": "BEEF-vdW, from the elastic constants", "program": "VASP 6.6.1", "structure_from": "BEEF-vdW", "calculation": "Christoffel's equation for sound", "values": {"longitudinal speed of sound": 3.06, "transverse speed of sound": 1.77, "Debye temperature": 180}, "minus_measured": {"longitudinal speed of sound": 0.17, "transverse speed of sound": 0.13, "Debye temperature": 11}}, {"method": "optB86b-vdW, from the elastic constants", "program": "VASP 6.6.1", "structure_from": "optB86b-vdW", "calculation": "Christoffel's equation for sound", "values": {"longitudinal speed of sound": 3.04, "transverse speed of sound": 1.75, "Debye temperature": 181}, "minus_measured": {"longitudinal speed of sound": 0.15, "transverse speed of sound": 0.11, "Debye temperature": 12}}, {"method": "optB88-vdW, from the elastic constants", "program": "VASP 6.6.1", "structure_from": "optB88-vdW", "calculation": "Christoffel's equation for sound", "values": {"longitudinal speed of sound": 3.04, "transverse speed of sound": 1.74, "Debye temperature": 179}, "minus_measured": {"longitudinal speed of sound": 0.15, "transverse speed of sound": 0.1, "Debye temperature": 10}}, {"method": "PBE+D3, from the elastic constants", "program": "our DFT code", "structure_from": "PBE+D3", "calculation": "Christoffel's equation for sound", "values": {"longitudinal speed of sound": 3.04, "transverse speed of sound": 1.78, "Debye temperature": 184}, "minus_measured": {"longitudinal speed of sound": 0.15, "transverse speed of sound": 0.14, "Debye temperature": 15}, "vCPU_hours": 0.84, "longest_run": "Our DFT code, PBE+D3 relaxation in a fixed cell for the elastic constants (3 atoms, 21×21×21 k-mesh, 3 steps): 69 s on 16 vCPUs (Intel Xeon)"}, {"method": "rev-vdW-DF2, from the elastic constants", "program": "VASP 6.6.1", "structure_from": "rev-vdW-DF2", "calculation": "Christoffel's equation for sound", "values": {"longitudinal speed of sound": 3.03, "transverse speed of sound": 1.75, "Debye temperature": 181}, "minus_measured": {"longitudinal speed of sound": 0.14, "transverse speed of sound": 0.11, "Debye temperature": 12}}, {"method": "revPBE+D3, from the elastic constants", "program": "our DFT code", "structure_from": "revPBE+D3", "calculation": "Christoffel's equation for sound", "values": {"longitudinal speed of sound": 3.03, "transverse speed of sound": 1.79, "Debye temperature": 185}, "minus_measured": {"longitudinal speed of sound": 0.14, "transverse speed of sound": 0.15, "Debye temperature": 16}, "vCPU_hours": 0.82, "longest_run": "Our DFT code, revPBE+D3 relaxation in a fixed cell for the elastic constants (3 atoms, 21×21×21 k-mesh, 4 steps): 92 s on 16 vCPUs (Intel Xeon)"}, {"method": "rVV10, from the elastic constants", "program": "VASP 6.6.1", "structure_from": "rVV10", "calculation": "Christoffel's equation for sound", "values": {"longitudinal speed of sound": 3.1, "transverse speed of sound": 1.78, "Debye temperature": 181}, "minus_measured": {"longitudinal speed of sound": 0.21, "transverse speed of sound": 0.14, "Debye temperature": 12}}, {"method": "vdW-DF-cx, from the elastic constants", "program": "VASP 6.6.1", "structure_from": "vdW-DF-cx", "calculation": "Christoffel's equation for sound", "values": {"longitudinal speed of sound": 3.03, "transverse speed of sound": 1.76, "Debye temperature": 183}, "minus_measured": {"longitudinal speed of sound": 0.14, "transverse speed of sound": 0.12, "Debye temperature": 14}}, {"method": "vdW-DF2, from the elastic constants", "program": "VASP 6.6.1", "structure_from": "vdW-DF2", "calculation": "Christoffel's equation for sound", "values": {"longitudinal speed of sound": 3.05, "transverse speed of sound": 1.73, "Debye temperature": 174}, "minus_measured": {"longitudinal speed of sound": 0.16, "transverse speed of sound": 0.09, "Debye temperature": 5}}, {"method": "vdW-DF3-opt2, from the elastic constants", "program": "VASP 6.6.1", "structure_from": "vdW-DF3-opt2", "calculation": "Christoffel's equation for sound", "values": {"longitudinal speed of sound": 3.04, "transverse speed of sound": 1.75, "Debye temperature": 181}, "minus_measured": {"longitudinal speed of sound": 0.15, "transverse speed of sound": 0.11, "Debye temperature": 12}}], "meta-GGAs": [{"method": "LAK, from the elastic constants", "program": "VASP 6.6.1", "structure_from": "LAK", "calculation": "Christoffel's equation for sound", "magnetic_order_of_its_ground_state": "antiferromagnetic", "values": {"longitudinal speed of sound": 3.13, "transverse speed of sound": 1.83, "Debye temperature": 180}, "minus_measured": {"longitudinal speed of sound": 0.24, "transverse speed of sound": 0.19, "Debye temperature": 11}}, {"method": "MS2, from the elastic constants", "program": "VASP 6.6.1", "structure_from": "MS2", "calculation": "Christoffel's equation for sound", "values": {"longitudinal speed of sound": 3.02, "transverse speed of sound": 1.77, "Debye temperature": 183}, "minus_measured": {"longitudinal speed of sound": 0.13, "transverse speed of sound": 0.13, "Debye temperature": 14}}, {"method": "OFR2, from the elastic constants", "program": "VASP 6.6.1", "structure_from": "OFR2", "calculation": "Christoffel's equation for sound", "values": {"longitudinal speed of sound": 2.99, "transverse speed of sound": 1.75, "Debye temperature": 179}, "minus_measured": {"longitudinal speed of sound": 0.1, "transverse speed of sound": 0.11, "Debye temperature": 10}}, {"method": "revTPSS, from the elastic constants", "program": "VASP 6.6.1", "structure_from": "revTPSS", "calculation": "Christoffel's equation for sound", "values": {"longitudinal speed of sound": 3.03, "transverse speed of sound": 1.78, "Debye temperature": 183}, "minus_measured": {"longitudinal speed of sound": 0.14, "transverse speed of sound": 0.14, "Debye temperature": 14}}, {"method": "r²SCAN+D3, from the elastic constants", "program": "our DFT code", "structure_from": "r²SCAN+D3", "calculation": "Christoffel's equation for sound", "magnetic_order_of_its_ground_state": "antiferromagnetic", "values": {"longitudinal speed of sound": 2.93, "transverse speed of sound": 1.74, "Debye temperature": 177}, "minus_measured": {"longitudinal speed of sound": 0.04, "transverse speed of sound": 0.1, "Debye temperature": 8}, "vCPU_hours": 21, "longest_run": "Our DFT code, r²SCAN+D3 relaxation in a fixed cell for the elastic constants (3 atoms, 20×20×20 k-mesh, spin-polarised, 2 steps): 13 min on 16 vCPUs (Intel Xeon)"}, {"method": "r²SCAN+D4, from the elastic constants", "program": "our DFT code", "structure_from": "r²SCAN+D4", "calculation": "Christoffel's equation for sound", "magnetic_order_of_its_ground_state": "antiferromagnetic", "values": {"longitudinal speed of sound": 2.94, "transverse speed of sound": 1.74, "Debye temperature": 176}, "minus_measured": {"longitudinal speed of sound": 0.05, "transverse speed of sound": 0.1, "Debye temperature": 7}, "vCPU_hours": 28, "longest_run": "Our DFT code, r²SCAN+D4 relaxation in a fixed cell for the elastic constants (3 atoms, 20×20×20 k-mesh, spin-polarised, 3 steps): 22 min on 16 vCPUs (Intel Xeon)"}, {"method": "r²SCAN+rVV10, from the elastic constants", "program": "our DFT code", "structure_from": "r²SCAN+rVV10", "calculation": "Christoffel's equation for sound", "magnetic_order_of_its_ground_state": "antiferromagnetic", "values": {"longitudinal speed of sound": 2.94, "transverse speed of sound": 1.74, "Debye temperature": 177}, "minus_measured": {"longitudinal speed of sound": 0.05, "transverse speed of sound": 0.1, "Debye temperature": 8}, "vCPU_hours": 24, "longest_run": "Our DFT code, r²SCAN+rVV10 relaxation in a fixed cell for the elastic constants (3 atoms, 20×20×20 k-mesh, spin-polarised, 3 steps): 26 min on 16 vCPUs (Intel Xeon)"}, {"method": "r²SCAN, from the elastic constants", "program": "our DFT code", "structure_from": "r²SCAN", "calculation": "Christoffel's equation for sound", "magnetic_order_of_its_ground_state": "antiferromagnetic", "values": {"longitudinal speed of sound": 2.95, "transverse speed of sound": 1.74, "Debye temperature": 176}, "minus_measured": {"longitudinal speed of sound": 0.06, "transverse speed of sound": 0.1, "Debye temperature": 7}, "vCPU_hours": 28, "longest_run": "Our DFT code, r²SCAN relaxation in a fixed cell for the elastic constants (3 atoms, 20×20×20 k-mesh, spin-polarised, 3 steps): 18 min on 16 vCPUs (Intel Xeon)"}, {"method": "r²SCAN, from the elastic constants", "program": "VASP 6.6.1", "structure_from": "r²SCAN", "calculation": "Christoffel's equation for sound", "magnetic_order_of_its_ground_state": "antiferromagnetic", "values": {"longitudinal speed of sound": 2.94, "transverse speed of sound": 1.74, "Debye temperature": 175}, "minus_measured": {"longitudinal speed of sound": 0.05, "transverse speed of sound": 0.1, "Debye temperature": 6}}, {"method": "SCAN, from the elastic constants", "program": "VASP 6.6.1", "structure_from": "SCAN", "calculation": "Christoffel's equation for sound", "values": {"longitudinal speed of sound": 2.92, "transverse speed of sound": 1.66, "Debye temperature": 171}, "minus_measured": {"longitudinal speed of sound": 0.03, "transverse speed of sound": 0.02, "Debye temperature": 2}}], "hybrid functionals": [{"method": "B3LYP, from the polycrystal's moduli", "program": "our DFT code", "structure_from": "B3LYP", "calculation": "small strains in a hybrid", "qualified_as": {"Debye temperature": "perhaps far from converged in the k-mesh"}, "notes": ["Our DFT code strained the relaxed crystal in B3LYP. Its stresses are corrected for a coarse k-mesh by runs of r²SCAN."], "caution": "Some of these results are doubtful; see the notes after them.", "values": {"Debye temperature": 172}, "vCPU_hours": 87, "longest_run": "Our DFT code, B3LYP single point for the elastic constants, unfinished (3 atoms, 675 k-points): 5.0 h on 16 vCPUs (AMD EPYC)"}, {"method": "HSE06+D3, from the polycrystal's moduli", "program": "our DFT code", "structure_from": "HSE06+D3", "calculation": "small strains in HSE06", "magnetic_order_of_its_ground_state": "antiferromagnetic", "qualified_as": {"Debye temperature": "perhaps far from converged in the k-mesh"}, "caution": "Some of these results are doubtful; see the notes after them.", "values": {"Debye temperature": 188}, "vCPU_hours": 138, "longest_run": "Our DFT code, HSE06+D3 single point for the elastic constants, unfinished (3 atoms, 675 k-points, spin-polarised): 5.0 h on 16 vCPUs (AMD EPYC)", "notes_on_the_results": {"notes": ["Our DFT code strained the relaxed crystal in HSE06+D3. Its largest moment is 0.19 μB. Its stresses are corrected for a coarse k-mesh by runs of r²SCAN+rVV10."]}}, {"method": "HSE06, from the polycrystal's moduli", "program": "our DFT code", "structure_from": "HSE06", "calculation": "small strains in HSE06", "magnetic_order_of_its_ground_state": "antiferromagnetic", "qualified_as": {"Debye temperature": "perhaps far from converged in the k-mesh"}, "caution": "Some of these results are doubtful; see the notes after them.", "values": {"Debye temperature": 184}, "vCPU_hours": 143, "longest_run": "Our DFT code, HSE06 single point for the elastic constants, unfinished (3 atoms, 675 k-points, spin-polarised): 5.0 h on 16 vCPUs (AMD EPYC)", "notes_on_the_results": {"notes": ["Our DFT code strained the relaxed crystal in HSE06. Its largest moment is 0.28 μB. Its stresses are corrected for a coarse k-mesh by runs of r²SCAN."]}}, {"method": "PBE0, from the polycrystal's moduli", "program": "our DFT code", "structure_from": "PBE0", "calculation": "small strains in a hybrid", "magnetic_order_of_its_ground_state": "ferrimagnetic", "qualified_as": {"Debye temperature": "perhaps far from converged in the k-mesh"}, "notes": ["Our DFT code strained the relaxed crystal in PBE0. Its largest moment is 0.31 μB. Its stresses are corrected for a coarse k-mesh by runs of r²SCAN."], "caution": "Some of these results are doubtful; see the notes after them.", "values": {"Debye temperature": 190}, "vCPU_hours": 156, "longest_run": "Our DFT code, PBE0 single point for the elastic constants, unfinished (3 atoms, 675 k-points, spin-polarised): 5.0 h on 16 vCPUs (AMD EPYC)"}, {"method": "r²SCAN0, from the polycrystal's moduli", "program": "our DFT code", "structure_from": "r²SCAN0", "calculation": "small strains in a hybrid", "magnetic_order_of_its_ground_state": "ferrimagnetic", "qualified_as": {"Debye temperature": "perhaps far from converged in the k-mesh"}, "caution": "Some of these results are doubtful; see the notes after them.", "values": {"Debye temperature": 192}, "vCPU_hours": 145, "longest_run": "Our DFT code, r²SCAN0 single point for the elastic constants, unfinished (3 atoms, 675 k-points, spin-polarised): 5.0 h on 16 vCPUs (Intel Xeon)", "notes_on_the_results": {"notes": ["Our DFT code strained the relaxed crystal in r²SCAN0. Its largest moment is 0.35 μB. Its stresses are corrected for a coarse k-mesh by runs of r²SCAN."]}}, {"method": "r²SCANh, from the polycrystal's moduli", "program": "our DFT code", "structure_from": "r²SCANh", "calculation": "small strains in a hybrid", "magnetic_order_of_its_ground_state": "antiferromagnetic", "qualified_as": {"Debye temperature": "perhaps far from converged in the k-mesh"}, "caution": "Some of these results are doubtful; see the notes after them.", "values": {"Debye temperature": 184}, "vCPU_hours": 145, "longest_run": "Our DFT code, r²SCANh single point for the elastic constants, unfinished (3 atoms, 675 k-points, spin-polarised): 5.0 h on 16 vCPUs (AMD EPYC)", "notes_on_the_results": {"notes": ["Our DFT code strained the relaxed crystal in r²SCANh. Its largest moment is 0.29 μB. Its stresses are corrected for a coarse k-mesh by runs of r²SCAN."]}}]}, "notes_on_the_results": {"notes_on_several_methods": [{"methods": ["B3LYP, from the polycrystal's moduli", "HSE06+D3, from the polycrystal's moduli", "HSE06, from the polycrystal's moduli", "HSEsol, from the polycrystal's moduli", "PBE0, from the polycrystal's moduli", "r²SCAN0, from the polycrystal's moduli", "r²SCANh, from the polycrystal's moduli"], "note": "r²SCAN has next to no gap there, so that correction is rough."}]}}